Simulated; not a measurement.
{"formula": "VB2", "space_group": "P6/mmm", "property": "formation and cohesive energy", "units": {"formation energy": "eV per atom", "cohesive energy": "eV per atom"}, "notes": ["A measured enthalpy of formation is usually for about 298 K, and from the elements in their standard states. It includes zero-point motion and the heat that the compound and its elements take up from 0 K, which a calculated formation energy leaves out.", "The measured volume is a single paper's, mostly at room temperature, and other papers' can differ from it by 1 or 2%.", "The starting structure is a measured one from the Crystallography Open Database, with 3 atoms in the primitive cell.", "Each ground state has the lowest of a few collinear magnetic orders, which needn't be the real crystal's.", "A method without structure_from relaxed the crystal itself. Its time sums all of its runs on this crystal, with any search of magnetic orders. A method with structure_from starts from that ground state, whose runs its time leaves out, and so does one with relaxed_again_from, which then relaxes the crystal by its own method. Runs on elements and free atoms, which many crystals share, are mostly left out too. Machines differ, so like runs' times can differ severalfold. K-points are counted before symmetry."], "measured": [{"quantity": "enthalpy of formation", "value": -0.733, "conditions": "at 298 K, by solute-solvent drop calorimetry, taken here to be of the form with space group P6/mmm", "source": "quoted by Colinet and Tedenac, Crystals, 2015"}, {"quantity": "cohesive energy", "value": 6.42, "conditions": "as an enthalpy, which we made from the first enthalpy of formation above and the elements' measured enthalpies of atomisation at 298 K", "source": "for the elements, McBride et al., NASA Glenn Coefficients for Calculating Thermodynamic Properties of Individual Species, 2002; Cox et al., CODATA Key Values for Thermodynamics, 1989", "remark": "Vibrations, and the free atoms' spin–orbit coupling, usually put such a value below the cohesive energy that is calculated without them, most of all with light or with heavy elements."}], "calculated": {"learned potentials": [{"method": "MACE-MPA-0 (a learned potential that was trained on PBE), at its own relaxed structure and not DFT's", "program": "UPET 0.3.1; MACE 0.3.16; ASE 3.30", "values": {"formation energy": -0.743}, "minus_measured": {"formation energy": -0.01}, "vCPU_hours": 0.24, "longest_run": "The learned potentials MACE-MPA-0, PET-MAD, PET-OMat and PET-OMATPES, relaxation in each (12 atoms): 28 s on 4 vCPUs (AMD EPYC)", "time_is_shared_with": ["PET-OMATPES", "PET-OMat"]}, {"method": "PET-OMat (a learned potential that was trained on PBE), at its own relaxed structure and not DFT's", "program": "UPET 0.3.1; MACE 0.3.16; ASE 3.30", "values": {"formation energy": -0.731}, "minus_measured": {"formation energy": 0.002}, "vCPU_hours": 0.24, "longest_run": "The learned potentials MACE-MPA-0, PET-MAD, PET-OMat and PET-OMATPES, relaxation in each (12 atoms): 28 s on 4 vCPUs (AMD EPYC)", "time_is_shared_with": ["PET-OMATPES", "MACE-MPA-0"]}, {"method": "PET-OMATPES (a learned potential that was trained on r²SCAN), at its own relaxed structure and not DFT's", "program": "UPET 0.3.1; MACE 0.3.16; ASE 3.30", "values": {"formation energy": -0.774}, "minus_measured": {"formation energy": -0.041}, "vCPU_hours": 0.24, "longest_run": "The learned potentials MACE-MPA-0, PET-MAD, PET-OMat and PET-OMATPES, relaxation in each (12 atoms): 28 s on 4 vCPUs (AMD EPYC)", "time_is_shared_with": ["PET-OMat", "MACE-MPA-0"]}], "the local density approximation": [{"method": "LDA", "program": "our DFT code", "notes": ["Its PAW files were made for PBE, and in tests two programs' LDA formation energies typically differed by 0.01 eV per atom, and by 0.02 in oxides."], "values": {"formation energy": -0.808}, "minus_measured": {"formation energy": -0.075}, "volume_above_measured_percent": -5.6, "magnetic_order": "none", "vCPU_hours": 0.02, "longest_run": "Our DFT code, LDA relaxation (3 atoms, 22×22×22 k-mesh, 3 steps): 6 s on 4 vCPUs (AMD EPYC)"}], "GGAs": [{"method": "AM05", "program": "VASP 6.6.1", "values": {"formation energy": -0.816}, "minus_measured": {"formation energy": -0.083}, "volume_above_measured_percent": -3.8, "magnetic_order": "none"}, {"method": "BLYP", "program": "our DFT code", "values": {"formation energy": -0.619}, "minus_measured": {"formation energy": 0.114}, "volume_above_measured_percent": 2.0, "magnetic_order": "none", "vCPU_hours": 0.048, "longest_run": "Our DFT code, BLYP relaxation (3 atoms, 10,164 k-points, 4 steps): 11 s on 4 vCPUs (AMD EPYC)"}, {"method": "PBE", "program": "VASP 6.6.1", "values": {"formation energy": -0.744}, "minus_measured": {"formation energy": -0.011}, "volume_above_measured_percent": -1.1, "magnetic_order": "none"}, {"method": "PBE", "program": "our DFT code", "values": {"formation energy": -0.745}, "minus_measured": {"formation energy": -0.012}, "volume_above_measured_percent": -1.1, "magnetic_order": "none", "vCPU_hours": 0.039, "longest_run": "Our DFT code, PBE relaxation (3 atoms, 22×22×22 k-mesh, 4 steps): 8 s on 4 vCPUs (AMD EPYC)"}, {"method": "PBEsol", "program": "our DFT code", "values": {"formation energy": -0.798}, "minus_measured": {"formation energy": -0.065}, "volume_above_measured_percent": -3.4, "magnetic_order": "none", "vCPU_hours": 0.039, "longest_run": "Our DFT code, PBEsol relaxation (3 atoms, 22×22×22 k-mesh, 4 steps): 11 s on 4 vCPUs (AMD EPYC)"}, {"method": "PBEsol", "program": "VASP 6.6.1", "values": {"formation energy": -0.798}, "minus_measured": {"formation energy": -0.065}, "volume_above_measured_percent": -3.3, "magnetic_order": "none"}, {"method": "revPBE", "program": "our DFT code", "values": {"formation energy": -0.729}, "minus_measured": {"formation energy": 0.004}, "volume_above_measured_percent": 0.2, "magnetic_order": "none", "vCPU_hours": 0.043, "longest_run": "Our DFT code, revPBE relaxation (3 atoms, 22×22×22 k-mesh, 4 steps): 8 s on 4 vCPUs (AMD EPYC)"}, {"method": "RPBE", "program": "our DFT code", "values": {"formation energy": -0.724}, "minus_measured": {"formation energy": 0.009}, "volume_above_measured_percent": 0.6, "magnetic_order": "none", "vCPU_hours": 0.05, "longest_run": "Our DFT code, RPBE relaxation (3 atoms, 22×22×22 k-mesh, 4 steps): 14 s on 4 vCPUs (AMD EPYC)"}], "GGAs with dispersion forces": [{"method": "BEEF-vdW", "program": "VASP 6.6.1", "values": {"formation energy": -0.739}, "minus_measured": {"formation energy": -0.006}, "volume_above_measured_percent": -1.1, "magnetic_order": "none"}, {"method": "optB86b-vdW", "program": "VASP 6.6.1", "values": {"formation energy": -0.756}, "minus_measured": {"formation energy": -0.023}, "volume_above_measured_percent": -1.7, "magnetic_order": "none"}, {"method": "optB88-vdW", "program": "VASP 6.6.1", "values": {"formation energy": -0.709}, "minus_measured": {"formation energy": 0.024}, "volume_above_measured_percent": -0.7, "magnetic_order": "none"}, {"method": "PBE+D3", "program": "our DFT code", "values": {"formation energy": -0.803}, "minus_measured": {"formation energy": -0.07}, "volume_above_measured_percent": -4.2, "magnetic_order": "none", "vCPU_hours": 0.04, "longest_run": "Our DFT code, PBE+D3 relaxation (3 atoms, 22×22×22 k-mesh, 4 steps): 8 s on 4 vCPUs (AMD EPYC)"}, {"method": "rev-vdW-DF2", "program": "VASP 6.6.1", "values": {"formation energy": -0.751}, "minus_measured": {"formation energy": -0.018}, "volume_above_measured_percent": -1.8, "magnetic_order": "none"}, {"method": "revPBE+D3", "program": "our DFT code", "values": {"formation energy": -0.849}, "minus_measured": {"formation energy": -0.116}, "volume_above_measured_percent": -5.9, "magnetic_order": "none", "vCPU_hours": 0.041, "longest_run": "Our DFT code, revPBE+D3 relaxation (3 atoms, 22×22×22 k-mesh, 4 steps): 9 s on 4 vCPUs (AMD EPYC)"}, {"method": "rVV10", "program": "VASP 6.6.1", "values": {"formation energy": -0.672}, "minus_measured": {"formation energy": 0.061}, "volume_above_measured_percent": -0.6, "magnetic_order": "none"}, {"method": "vdW-DF-cx", "program": "VASP 6.6.1", "values": {"formation energy": -0.78}, "minus_measured": {"formation energy": -0.047}, "volume_above_measured_percent": -2.1, "magnetic_order": "none"}, {"method": "vdW-DF2", "program": "VASP 6.6.1", "values": {"formation energy": -0.56}, "minus_measured": {"formation energy": 0.173}, "volume_above_measured_percent": 2.5, "magnetic_order": "none"}, {"method": "vdW-DF3-opt2", "program": "VASP 6.6.1", "values": {"formation energy": -0.756}, "minus_measured": {"formation energy": -0.023}, "volume_above_measured_percent": -2.1, "magnetic_order": "none"}, {"method": "BEEF-vdW, with its ensemble's spread", "program": "VASP 6.6.1", "relaxed_again_from": "r²SCAN", "uncertainty_of_the_calculation": {"formation energy": 0.11}, "values": {"formation energy": -0.739}, "minus_measured": {"formation energy": -0.006}}], "meta-GGAs": [{"method": "LAK", "program": "VASP 6.6.1", "values": {"formation energy": -0.738}, "minus_measured": {"formation energy": -0.005}, "volume_above_measured_percent": -0.5, "magnetic_order": "none", "notes_on_the_results": {"notes": ["Its formation energy is from bcc V (space group Im-3m, antiferromagnetic in LAK, unlike the real metal) and α-rhombohedral B (space group R-3m)."]}}, {"method": "MS2", "program": "VASP 6.6.1", "values": {"formation energy": -0.708}, "minus_measured": {"formation energy": 0.025}, "volume_above_measured_percent": -2.5, "magnetic_order": "none"}, {"method": "revTPSS", "program": "VASP 6.6.1", "notes": ["In our tests this functional took one or more elements, which it isn't run on, to energies that seem too low by over 0.1 eV per atom. A compound could do the same."], "values": {"formation energy": -0.815}, "minus_measured": {"formation energy": -0.082}, "volume_above_measured_percent": -3.0, "magnetic_order": "none"}, {"method": "r²SCAN", "program": "our DFT code", "values": {"formation energy": -0.774, "cohesive energy": 6.46}, "minus_measured": {"formation energy": -0.041, "cohesive energy": 0.04}, "volume_above_measured_percent": -2.2, "magnetic_order": "none", "vCPU_hours": 0.087, "longest_run": "Our DFT code, r²SCAN relaxation (3 atoms, 22×22×22 k-mesh, 5 steps): 17 s on 4 vCPUs (Intel Xeon)"}, {"method": "r²SCAN", "program": "VASP 6.6.1", "values": {"formation energy": -0.778, "cohesive energy": 6.44}, "minus_measured": {"formation energy": -0.045, "cohesive energy": 0.02}, "volume_above_measured_percent": -2.2, "magnetic_order": "none"}, {"method": "r²SCAN", "program": "ABINIT 10.8.3", "values": {"formation energy": -0.766}, "minus_measured": {"formation energy": -0.033}, "volume_above_measured_percent": -1.8, "magnetic_order": "none"}, {"method": "r²SCAN+D3", "program": "our DFT code", "values": {"formation energy": -0.802}, "minus_measured": {"formation energy": -0.069}, "volume_above_measured_percent": -3.6, "magnetic_order": "none", "vCPU_hours": 0.076, "longest_run": "Our DFT code, r²SCAN+D3 relaxation (3 atoms, 22×22×22 k-mesh, 5 steps): 18 s on 4 vCPUs (AMD EPYC)"}, {"method": "r²SCAN+D4", "program": "our DFT code", "values": {"formation energy": -0.824}, "minus_measured": {"formation energy": -0.091}, "volume_above_measured_percent": -3.3, "magnetic_order": "none", "vCPU_hours": 0.078, "longest_run": "Our DFT code, r²SCAN+D4 relaxation (3 atoms, 22×22×22 k-mesh, 5 steps): 14 s on 4 vCPUs (AMD EPYC)"}, {"method": "r²SCAN+rVV10", "program": "our DFT code", "values": {"formation energy": -0.788, "cohesive energy": 6.63}, "minus_measured": {"formation energy": -0.055, "cohesive energy": 0.21}, "volume_above_measured_percent": -2.6, "magnetic_order": "none", "vCPU_hours": 0.084, "longest_run": "Our DFT code, r²SCAN+rVV10 single point (6 atoms, 864 k-points, spin-polarised, light settings): 11 s on 4 vCPUs (AMD EPYC)"}, {"method": "r²SCAN-L", "program": "VASP 6.6.1", "notes": ["In our tests this functional took one or more elements, which it isn't run on, to energies that seem too low by over 0.1 eV per atom. A compound could do the same."], "values": {"formation energy": -0.711}, "minus_measured": {"formation energy": 0.022}, "volume_above_measured_percent": -1.6, "magnetic_order": "none"}, {"method": "SCAN", "program": "VASP 6.6.1", "values": {"formation energy": -0.744}, "minus_measured": {"formation energy": -0.011}, "volume_above_measured_percent": -2.7, "magnetic_order": "none", "notes_on_the_results": {"notes": ["Its formation energy is from bcc V (space group Im-3m, ferromagnetic in SCAN, unlike the real metal) and α-rhombohedral B (space group R-3m)."]}}], "hybrid functionals": [{"method": "HSE06", "program": "our DFT code", "values": {"formation energy": -0.802}, "minus_measured": {"formation energy": -0.069}, "volume_above_measured_percent": -3.9, "magnetic_order": "ferromagnetic, too faint to trust", "vCPU_hours": 2.5, "longest_run": "Our DFT code, HSE06 relaxation (3 atoms, 1,210 k-points, spin-polarised, 5 steps): 5.1 min on 16 vCPUs (Intel Xeon)", "notes_on_the_results": {"notes": ["Its formation energy is from bcc V (space group Im-3m, ferromagnetic in the lowest state that our search found in HSE06, unlike the real metal; the moments lower it by about 35 meV per atom) and α-rhombohedral B (space group R-3m)."]}}, {"method": "HSE06+D3", "program": "our DFT code", "values": {"formation energy": -0.867}, "minus_measured": {"formation energy": -0.134}, "volume_above_measured_percent": -7.3, "magnetic_order": "ferromagnetic, too faint to trust", "vCPU_hours": 1.7, "longest_run": "Our DFT code, HSE06+D3 relaxation (3 atoms, 1,210 k-points, spin-polarised, 5 steps): 2.1 min on 16 vCPUs (AMD EPYC)", "notes_on_the_results": {"notes": ["Its formation energy is from bcc V (space group Im-3m, ferromagnetic in the lowest state that our search found in HSE06+D3, unlike the real metal; the moments lower it by about 35 meV per atom) and α-rhombohedral B (space group R-3m)."]}}, {"method": "HSEsol", "program": "our DFT code", "values": {"formation energy": -0.84}, "minus_measured": {"formation energy": -0.107}, "volume_above_measured_percent": -5.4, "magnetic_order": "none", "vCPU_hours": 2.4, "longest_run": "Our DFT code, HSEsol relaxation (3 atoms, 1,210 k-points, spin-polarised, 5 steps): 4.4 min on 16 vCPUs (AMD EPYC)", "notes_on_the_results": {"notes": ["Its formation energy is from bcc V (space group Im-3m, ferromagnetic in the lowest state that our search found in HSEsol, unlike the real metal) and α-rhombohedral B (space group R-3m)."]}}, {"method": "r²SCAN0", "program": "our DFT code", "values": {"formation energy": -0.801}, "minus_measured": {"formation energy": -0.068}, "volume_above_measured_percent": -4.7, "magnetic_order": "none", "vCPU_hours": 2.6, "longest_run": "Our DFT code, r²SCAN0 relaxation (3 atoms, 1,210 k-points, spin-polarised, 4 steps): 2.9 min on 16 vCPUs (AMD EPYC)", "notes_on_the_results": {"notes": ["Its formation energy is from bcc V (space group Im-3m, ferromagnetic in the lowest state that our search found in r²SCAN0, unlike the real metal) and α-rhombohedral B (space group R-3m)."]}}], "the RPA": [{"method": "RPA", "program": "VASP 6.6.1", "structure_from": "r²SCAN", "uncertainty_of_the_calculation": {"formation energy": 0.03}, "notes": ["The RPA's orbitals, r²SCAN's and not PBEsol's, were chosen here partly because they matched measured energies and volumes slightly better, in tests that may have included this crystal."], "values": {"formation energy": -0.72}, "minus_measured": {"formation energy": 0.01}}]}, "without_a_value": [{"methods": ["PBE+U in our DFT code"], "why": "Our set-up doesn't run it: PBE+U's Hubbard U and elements' energies were fitted to oxides, and don't hold in an alloy."}, {"methods": ["OFR2 in VASP"], "why": "Our set-up doesn't run it."}, {"methods": ["AFQMC on cohesion, on r²SCAN in our DFT code"], "why": "Our set-up doesn't run it: As it's set up here, AFQMC walks closed shells at one k-point, so it takes only an insulator without moments, and this crystal isn't one."}, {"methods": ["diffusion Monte Carlo on cohesion, on r²SCAN in our DFT code"], "why": "Our set-up doesn't run it: As it's set up here, diffusion Monte Carlo takes only an insulator without moments, and this crystal isn't one."}]}